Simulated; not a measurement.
{"formula": "K2Mo2O7", "space_group": "P-1", "property": "cell", "units": {"volume": "Å³ per atom", "a": "Å", "b": "Å", "c": "Å", "α": "degrees", "β": "degrees", "γ": "degrees"}, "notes": ["The measured volume is a single paper's, mostly at room temperature, and other papers' can differ from it by 1 or 2%.", "A calculated cell leaves out zero-point and thermal expansion, unless its method names them.", "The starting structure is a measured one from the Crystallography Open Database, with 22 atoms in the primitive cell.", "The ground states with a U are in PBE+U (U = 4.38 eV on Mo).", "The measured cell has been carried to the calculated one's setting, which needn't be its paper's.", "A method without structure_from relaxed the crystal itself. Its time sums all of its runs on this crystal, with any search of magnetic orders. A method with structure_from starts from that ground state, whose runs its time leaves out, and so does one with relaxed_again_from, which then relaxes the crystal by its own method. Runs on elements and free atoms, which many crystals share, are mostly left out too. Machines differ, so like runs' times can differ severalfold. K-points are counted before symmetry."], "measured": [{"quantity": "volume", "value": 15.79, "conditions": "at an unlisted temperature", "source": "Kristallografiya 16, 742, 1971; COD 1530332"}, {"quantity": "a", "value": 6.95, "conditions": "at an unlisted temperature", "source": "Kristallografiya 16, 742, 1971; COD 1530332"}, {"quantity": "b", "value": 7.24, "conditions": "at an unlisted temperature", "source": "Kristallografiya 16, 742, 1971; COD 1530332"}, {"quantity": "c", "value": 7.51, "conditions": "at an unlisted temperature", "source": "Kristallografiya 16, 742, 1971; COD 1530332"}, {"quantity": "α", "value": 82.5, "conditions": "at an unlisted temperature", "source": "Kristallografiya 16, 742, 1971; COD 1530332"}, {"quantity": "β", "value": 68, "conditions": "at an unlisted temperature", "source": "Kristallografiya 16, 742, 1971; COD 1530332"}, {"quantity": "γ", "value": 88, "conditions": "at an unlisted temperature", "source": "Kristallografiya 16, 742, 1971; COD 1530332"}], "calculated": {"the local density approximation": [{"method": "LDA", "program": "dft", "values": {"volume": 14.6, "a": 6.801, "b": 7.075, "c": 7.342, "α": 83.18, "β": 66.51, "γ": 84.23}, "minus_measured": {"volume": -1.19, "a": -0.149, "b": -0.165, "c": -0.168, "α": 0.68, "β": -1.49, "γ": -3.77}, "volume_above_measured_percent": -7.5, "vCPU_hours": 0.3, "longest_run": "LDA relaxation (22 atoms, 36 k-points, 10 steps): 24 s on 16 vCPUs (Intel Xeon)"}], "GGAs": [{"method": "BLYP", "program": "dft", "values": {"volume": 17.78, "a": 7.157, "b": 7.52, "c": 7.861, "α": 80.79, "β": 69.55, "γ": 85.61}, "minus_measured": {"volume": 1.99, "a": 0.207, "b": 0.28, "c": 0.351, "α": -1.71, "β": 1.55, "γ": -2.39}, "volume_above_measured_percent": 12.6, "vCPU_hours": 0.3, "longest_run": "BLYP single point with band energies (22 atoms, 36 k-points, bands at 67 k-points): 28 s on 16 vCPUs (Intel Xeon)"}, {"method": "PBE", "program": "dft", "values": {"volume": 17.07, "a": 7.097, "b": 7.394, "c": 7.732, "α": 81.11, "β": 69.51, "γ": 86.05}, "minus_measured": {"volume": 1.28, "a": 0.147, "b": 0.154, "c": 0.222, "α": -1.39, "β": 1.51, "γ": -1.95}, "volume_above_measured_percent": 8.1, "vCPU_hours": 0.25, "longest_run": "PBE relaxation (22 atoms, 36 k-points, 10 steps): 20 s on 16 vCPUs (Intel Xeon)"}, {"method": "PBEsol", "program": "dft", "values": {"volume": 15.83, "a": 6.966, "b": 7.229, "c": 7.553, "α": 82.13, "β": 67.65, "γ": 85.13}, "minus_measured": {"volume": 0.04, "a": 0.016, "b": -0.011, "c": 0.043, "α": -0.37, "β": -0.35, "γ": -2.87}, "volume_above_measured_percent": 0.2, "vCPU_hours": 0.33, "longest_run": "PBEsol single point (22 atoms, 36 k-points, spin-polarised): 23 s on 16 vCPUs (Intel Xeon)"}, {"method": "revPBE", "program": "dft", "caution": "Some of these results are doubtful; see the notes after them.", "values": {"volume": 19.04}, "minus_measured": {"volume": 3.25}, "volume_above_measured_percent": 20.6, "vCPU_hours": 0.42, "longest_run": "revPBE single point with band energies (22 atoms, 3×3×3 k-mesh, bands at 67 k-points): 35 s on 16 vCPUs (Intel Xeon)", "notes_on_the_results": {"notes": ["Its relaxation moved far from the starting structure, so its bonding may differ from the real crystal's."]}}, {"method": "RPBE", "program": "dft", "caution": "Some of these results are doubtful; see the notes after them.", "values": {"volume": 19.26}, "minus_measured": {"volume": 3.47}, "volume_above_measured_percent": 22.0, "vCPU_hours": 0.27, "longest_run": "RPBE single point (22 atoms, 96 k-points): 12 s on 16 vCPUs (AMD EPYC)", "notes_on_the_results": {"notes": ["Its relaxation moved far from the starting structure, so its bonding may differ from the real crystal's."]}}], "GGAs with dispersion forces": [{"method": "PBE+D3", "program": "dft", "values": {"volume": 16.18, "a": 6.967, "b": 7.274, "c": 7.595, "α": 81.96, "β": 69.06, "γ": 85.91}, "minus_measured": {"volume": 0.39, "a": 0.017, "b": 0.034, "c": 0.085, "α": -0.54, "β": 1.06, "γ": -2.09}, "volume_above_measured_percent": 2.5, "vCPU_hours": 0.32, "longest_run": "PBE+D3 single point with band energies (22 atoms, 36 k-points, bands at 126 k-points): 28 s on 16 vCPUs (Intel Xeon)"}, {"method": "revPBE+D3", "program": "dft", "values": {"volume": 16.5, "a": 7.019, "b": 7.306, "c": 7.644, "α": 81.69, "β": 69.41, "γ": 86.17}, "minus_measured": {"volume": 0.71, "a": 0.069, "b": 0.066, "c": 0.134, "α": -0.81, "β": 1.41, "γ": -1.83}, "volume_above_measured_percent": 4.5, "vCPU_hours": 0.25, "longest_run": "revPBE+D3 relaxation (22 atoms, 36 k-points, 8 steps): 12 s on 16 vCPUs (Intel Xeon)"}], "meta-GGAs": [{"method": "r²SCAN", "program": "dft", "values": {"volume": 15.99, "a": 6.979, "b": 7.244, "c": 7.56, "α": 82.08, "β": 68.34, "γ": 85.66}, "minus_measured": {"volume": 0.2, "a": 0.029, "b": 0.004, "c": 0.05, "α": -0.42, "β": 0.34, "γ": -2.34}, "volume_above_measured_percent": 1.3, "vCPU_hours": 0.22, "H100_GPU_hours": 0.00085, "longest_run": "r²SCAN relaxation (22 atoms, 36 k-points, 7 steps): 85 s on 4 vCPUs (AMD EPYC 7R43)"}, {"method": "r²SCAN+D3", "program": "dft", "values": {"volume": 15.57, "a": 6.92, "b": 7.196, "c": 7.499, "α": 82.51, "β": 67.82, "γ": 85.38}, "minus_measured": {"volume": -0.22, "a": -0.03, "b": -0.044, "c": -0.011, "α": 0.01, "β": -0.18, "γ": -2.62}, "volume_above_measured_percent": -1.4, "vCPU_hours": 0.26, "longest_run": "r²SCAN+D3 single point (22 atoms, 120 k-points): 14 s on 16 vCPUs (Intel Xeon)"}, {"method": "r²SCAN+D4", "program": "dft", "values": {"volume": 15.7, "a": 6.937, "b": 7.21, "c": 7.519, "α": 82.39, "β": 68.01, "γ": 85.48}, "minus_measured": {"volume": -0.09, "a": -0.013, "b": -0.03, "c": 0.009, "α": -0.11, "β": 0.01, "γ": -2.52}, "volume_above_measured_percent": -0.5, "vCPU_hours": 0.28, "longest_run": "r²SCAN+D4 single point with band energies (22 atoms, 36 k-points, bands at 126 k-points): 17 s on 16 vCPUs (Intel Xeon)"}, {"method": "r²SCAN+rVV10", "program": "dft", "values": {"volume": 15.45, "a": 6.908, "b": 7.18, "c": 7.478, "α": 82.66, "β": 67.59, "γ": 85.27}, "minus_measured": {"volume": -0.34, "a": -0.042, "b": -0.06, "c": -0.032, "α": 0.16, "β": -0.41, "γ": -2.73}, "volume_above_measured_percent": -2.2, "vCPU_hours": 0.28, "longest_run": "r²SCAN+rVV10 relaxation (22 atoms, 36 k-points, 8 steps): 13 s on 16 vCPUs (AMD EPYC)"}], "functionals with a Hubbard U": [{"method": "PBE+U", "program": "dft", "values": {"volume": 17.08, "a": 7.093, "b": 7.396, "c": 7.742, "α": 81.35, "β": 69.4, "γ": 85.96}, "minus_measured": {"volume": 1.29, "a": 0.143, "b": 0.156, "c": 0.232, "α": -1.15, "β": 1.4, "γ": -2.04}, "volume_above_measured_percent": 8.2, "vCPU_hours": 0.58, "longest_run": "PBE+U single point with band energies (22 atoms, 120 k-points, bands at 53 k-points): 55 s on 16 vCPUs (Intel Xeon)"}], "hybrid functionals": [{"method": "B3LYP", "program": "dft", "values": {"volume": 17.05, "a": 7.072, "b": 7.403, "c": 7.75, "α": 81.21, "β": 69.32, "γ": 85.75}, "minus_measured": {"volume": 1.26, "a": 0.122, "b": 0.163, "c": 0.24, "α": -1.29, "β": 1.32, "γ": -2.25}, "volume_above_measured_percent": 8.0, "vCPU_hours": 1.1, "longest_run": "B3LYP relaxation (22 atoms, 12 k-points, 8 steps): 2.4 min on 16 vCPUs (Intel Xeon)"}, {"method": "HSE06", "program": "dft", "values": {"volume": 16.53, "a": 7.026, "b": 7.307, "c": 7.654, "α": 81.43, "β": 69.43, "γ": 86.23}, "minus_measured": {"volume": 0.74, "a": 0.076, "b": 0.067, "c": 0.144, "α": -1.07, "β": 1.43, "γ": -1.77}, "volume_above_measured_percent": 4.7, "vCPU_hours": 0.67, "longest_run": "r²SCAN relaxation (22 atoms, 36 k-points, 7 steps): 85 s on 4 vCPUs (AMD EPYC 7R43)"}, {"method": "HSE06+D3", "program": "dft", "values": {"volume": 15.49, "a": 6.87, "b": 7.172, "c": 7.489, "α": 82.42, "β": 68.73, "γ": 85.88}, "minus_measured": {"volume": -0.3, "a": -0.08, "b": -0.068, "c": -0.021, "α": -0.08, "β": 0.73, "γ": -2.12}, "volume_above_measured_percent": -1.9, "vCPU_hours": 0.8, "longest_run": "HSE06+D3 relaxation (22 atoms, 12 k-points, 9 steps): 57 s on 16 vCPUs (AMD EPYC)"}, {"method": "HSEsol", "program": "dft", "values": {"volume": 15.65, "a": 6.939, "b": 7.19, "c": 7.521, "α": 82.1, "β": 67.94, "γ": 85.39}, "minus_measured": {"volume": -0.14, "a": -0.011, "b": -0.05, "c": 0.011, "α": -0.4, "β": -0.06, "γ": -2.61}, "volume_above_measured_percent": -0.9, "vCPU_hours": 2.6, "longest_run": "HSEsol relaxation (22 atoms, 12 k-points, 8 steps): 7.0 min on 16 vCPUs (Intel Xeon)"}, {"method": "PBE0", "program": "dft", "values": {"volume": 16.5, "a": 7.031, "b": 7.301, "c": 7.65, "α": 81.43, "β": 69.25, "γ": 86.09}, "minus_measured": {"volume": 0.71, "a": 0.081, "b": 0.061, "c": 0.14, "α": -1.07, "β": 1.25, "γ": -1.91}, "volume_above_measured_percent": 4.5, "vCPU_hours": 0.76, "longest_run": "r²SCAN relaxation (22 atoms, 36 k-points, 7 steps): 85 s on 4 vCPUs (AMD EPYC 7R43)"}, {"method": "r²SCAN0", "program": "dft", "values": {"volume": 15.79, "a": 6.95, "b": 7.206, "c": 7.534, "α": 82.15, "β": 68.39, "γ": 85.81}, "minus_measured": {"volume": 0.0, "a": 0.0, "b": -0.034, "c": 0.024, "α": -0.35, "β": 0.39, "γ": -2.19}, "volume_above_measured_percent": 0.0, "vCPU_hours": 0.74, "longest_run": "r²SCAN relaxation (22 atoms, 36 k-points, 7 steps): 85 s on 4 vCPUs (AMD EPYC 7R43)"}, {"method": "r²SCANh", "program": "dft", "values": {"volume": 15.91, "a": 6.969, "b": 7.229, "c": 7.548, "α": 82.12, "β": 68.36, "γ": 85.73}, "minus_measured": {"volume": 0.12, "a": 0.019, "b": -0.011, "c": 0.038, "α": -0.38, "β": 0.36, "γ": -2.27}, "volume_above_measured_percent": 0.8, "vCPU_hours": 0.87, "longest_run": "r²SCAN relaxation (22 atoms, 36 k-points, 7 steps): 85 s on 4 vCPUs (AMD EPYC 7R43)"}]}}